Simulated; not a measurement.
{"formula": "PtSb2", "space_group": "Pa-3", "property": "formation and cohesive energy", "units": {"formation energy": "eV per atom", "cohesive energy": "eV per atom"}, "notes": ["A measured enthalpy of formation is usually for about 298 K, and from the elements in their standard states. It includes zero-point motion and the heat that the compound and its elements take up from 0 K, which a calculated formation energy leaves out.", "The measured volume is a single paper's, mostly at room temperature, and other papers' can differ from it by 1 or 2%.", "The starting structure is a measured one from the Crystallography Open Database, with 12 atoms in the primitive cell.", "A method without structure_from relaxed the crystal itself. Its time sums all of its runs on this crystal, with any search of magnetic orders. A method with structure_from starts from that ground state, whose runs its time leaves out, and so does one with relaxed_again_from, which then relaxes the crystal by its own method. Runs on elements and free atoms, which many crystals share, are mostly left out too. Machines differ, so like runs' times can differ severalfold. K-points are counted before symmetry."], "measured": [{"quantity": "enthalpy of formation", "value": -0.556, "conditions": "at 298 K, by direct synthesis calorimetry, taken here to be of the form with space group Pa-3", "source": "Osadchii et al., Geochemistry International, 2017"}, {"quantity": "cohesive energy", "value": 4.32, "conditions": "as an enthalpy, which we made from the first enthalpy of formation above and the elements' measured enthalpies of atomisation at 298 K", "source": "for the elements, Li, A Compendium of Geochemistry, 2000, Table I-2, mostly from the NBS tables of 1982", "remark": "Vibrations, and the free atoms' spin–orbit coupling, usually put such a value below the cohesive energy that is calculated without them, most of all with light or with heavy elements."}], "calculated": {"the local density approximation": [{"method": "LDA", "program": "our DFT code", "notes": ["Its PAW files were made for PBE, and in tests two programs' LDA formation energies typically differed by 0.01 eV per atom, and by 0.02 in oxides."], "values": {"formation energy": -0.506}, "minus_measured": {"formation energy": 0.05}, "volume_above_measured_percent": -1.0, "vCPU_hours": 0.26, "longest_run": "Our DFT code, LDA relaxation (12 atoms, 128 k-points, 5 steps): 72 s on 4 vCPUs (Intel Xeon)"}], "GGAs": [{"method": "AM05", "program": "VASP 6.6.1", "values": {"formation energy": -0.489}, "minus_measured": {"formation energy": 0.067}, "volume_above_measured_percent": 0.5}, {"method": "BLYP", "program": "our DFT code", "values": {"formation energy": -0.37}, "minus_measured": {"formation energy": 0.186}, "volume_above_measured_percent": 12.9, "vCPU_hours": 0.42, "longest_run": "Our DFT code, BLYP relaxation (12 atoms, 128 k-points, 6 steps): 91 s on 4 vCPUs (Intel Xeon)"}, {"method": "PBE", "program": "VASP 6.6.1", "values": {"formation energy": -0.459}, "minus_measured": {"formation energy": 0.097}, "volume_above_measured_percent": 5.3}, {"method": "PBE", "program": "our DFT code", "values": {"formation energy": -0.465}, "minus_measured": {"formation energy": 0.091}, "volume_above_measured_percent": 5.3, "vCPU_hours": 0.44, "longest_run": "Our DFT code, PBE relaxation (12 atoms, 128 k-points, 5 steps): 72 s on 4 vCPUs (Intel Xeon)"}, {"method": "PBEsol", "program": "our DFT code", "values": {"formation energy": -0.497}, "minus_measured": {"formation energy": 0.059}, "volume_above_measured_percent": 1.0, "vCPU_hours": 0.36, "longest_run": "Our DFT code, PBEsol relaxation (12 atoms, 128 k-points, 6 steps): 49 s on 4 vCPUs (Intel Xeon)"}, {"method": "PBEsol", "program": "VASP 6.6.1", "values": {"formation energy": -0.495}, "minus_measured": {"formation energy": 0.061}, "volume_above_measured_percent": 0.9}, {"method": "revPBE", "program": "our DFT code", "values": {"formation energy": -0.453}, "minus_measured": {"formation energy": 0.103}, "volume_above_measured_percent": 6.8, "vCPU_hours": 0.29, "longest_run": "Our DFT code, revPBE relaxation (12 atoms, 128 k-points, 5 steps): 55 s on 4 vCPUs (Intel Xeon)"}, {"method": "RPBE", "program": "our DFT code", "values": {"formation energy": -0.45}, "minus_measured": {"formation energy": 0.106}, "volume_above_measured_percent": 7.4, "vCPU_hours": 0.4, "longest_run": "Our DFT code, RPBE relaxation (12 atoms, 128 k-points, 5 steps): 66 s on 4 vCPUs (Intel Xeon)"}], "GGAs with dispersion forces": [{"method": "BEEF-vdW", "program": "VASP 6.6.1", "values": {"formation energy": -0.405}, "minus_measured": {"formation energy": 0.151}, "volume_above_measured_percent": 8.2, "notes_on_the_results": {"notes": ["Its formation energy is from fcc Pt (space group Fm-3m, ferromagnetic in BEEF-vdW, unlike the real metal) and rhombohedral Sb (space group R-3m)."]}}, {"method": "optB86b-vdW", "program": "VASP 6.6.1", "values": {"formation energy": -0.451}, "minus_measured": {"formation energy": 0.105}, "volume_above_measured_percent": 3.5}, {"method": "optB88-vdW", "program": "VASP 6.6.1", "values": {"formation energy": -0.436}, "minus_measured": {"formation energy": 0.12}, "volume_above_measured_percent": 6.1}, {"method": "PBE+D3", "program": "our DFT code", "values": {"formation energy": -0.487}, "minus_measured": {"formation energy": 0.069}, "volume_above_measured_percent": 1.5, "vCPU_hours": 0.45, "longest_run": "Our DFT code, PBE+D3 relaxation (12 atoms, 128 k-points, 6 steps): 96 s on 4 vCPUs (Intel Xeon)"}, {"method": "rev-vdW-DF2", "program": "VASP 6.6.1", "values": {"formation energy": -0.447}, "minus_measured": {"formation energy": 0.109}, "volume_above_measured_percent": 4.0}, {"method": "revPBE+D3", "program": "our DFT code", "values": {"formation energy": -0.49}, "minus_measured": {"formation energy": 0.066}, "volume_above_measured_percent": -0.4, "vCPU_hours": 0.35, "longest_run": "Our DFT code, revPBE+D3 relaxation (12 atoms, 128 k-points, 7 steps): 1.7 min on 4 vCPUs (Intel Xeon)"}, {"method": "rVV10", "program": "VASP 6.6.1", "values": {"formation energy": -0.41}, "minus_measured": {"formation energy": 0.146}, "volume_above_measured_percent": 9.5}, {"method": "vdW-DF-cx", "program": "VASP 6.6.1", "values": {"formation energy": -0.462}, "minus_measured": {"formation energy": 0.094}, "volume_above_measured_percent": 1.9}, {"method": "vdW-DF2", "program": "VASP 6.6.1", "values": {"formation energy": -0.336}, "minus_measured": {"formation energy": 0.22}, "volume_above_measured_percent": 18.4}, {"method": "vdW-DF3-opt2", "program": "VASP 6.6.1", "values": {"formation energy": -0.449}, "minus_measured": {"formation energy": 0.107}, "volume_above_measured_percent": 3.7}], "meta-GGAs": [{"method": "LAK", "program": "VASP 6.6.1", "values": {"formation energy": -0.472}, "minus_measured": {"formation energy": 0.084}, "volume_above_measured_percent": 8.9, "notes_on_the_results": {"notes": ["Its formation energy is from fcc Pt (space group Fm-3m, ferromagnetic in LAK, unlike the real metal) and rhombohedral Sb (space group R-3m)."]}}, {"method": "OFR2", "program": "VASP 6.6.1", "notes": ["In our tests this functional took one or more elements, which it isn't run on, to energies that seem too low by over 0.1 eV per atom. A compound could do the same."], "values": {"formation energy": -0.517}, "minus_measured": {"formation energy": 0.039}, "volume_above_measured_percent": 1.1}, {"method": "revTPSS", "program": "VASP 6.6.1", "notes": ["In our tests this functional took one or more elements, which it isn't run on, to energies that seem too low by over 0.1 eV per atom. A compound could do the same."], "values": {"formation energy": -0.46}, "minus_measured": {"formation energy": 0.096}, "volume_above_measured_percent": 0.9}, {"method": "r²SCAN", "program": "our DFT code", "values": {"formation energy": -0.53, "cohesive energy": 4.12}, "minus_measured": {"formation energy": 0.026, "cohesive energy": -0.2}, "volume_above_measured_percent": 2.9, "vCPU_hours": 0.47, "longest_run": "Our DFT code, r²SCAN single point (12 atoms, 128 k-points, spin-polarised, light settings): 55 s on 4 vCPUs (Intel Xeon)"}, {"method": "r²SCAN", "program": "VASP 6.6.1", "values": {"formation energy": -0.527, "cohesive energy": 4.1}, "minus_measured": {"formation energy": 0.029, "cohesive energy": -0.22}, "volume_above_measured_percent": 3.0}, {"method": "r²SCAN", "program": "ABINIT 10.8.3", "values": {"formation energy": -0.533}, "minus_measured": {"formation energy": 0.023}, "volume_above_measured_percent": 2.9}, {"method": "r²SCAN+D3", "program": "our DFT code", "values": {"formation energy": -0.541}, "minus_measured": {"formation energy": 0.015}, "volume_above_measured_percent": 1.2, "vCPU_hours": 0.42, "longest_run": "Our DFT code, r²SCAN+D3 relaxation (12 atoms, 5×5×5 k-mesh, 5 steps): 56 s on 4 vCPUs (Intel Xeon)"}, {"method": "r²SCAN+D4", "program": "our DFT code", "values": {"formation energy": -0.538}, "minus_measured": {"formation energy": 0.018}, "volume_above_measured_percent": 1.8, "vCPU_hours": 0.5, "longest_run": "Our DFT code, r²SCAN+D4 single point (12 atoms, 128 k-points, spin-polarised, light settings): 81 s on 4 vCPUs (Intel Xeon)"}, {"method": "r²SCAN+rVV10", "program": "our DFT code", "values": {"formation energy": -0.53, "cohesive energy": 4.43}, "minus_measured": {"formation energy": 0.026, "cohesive energy": 0.11}, "volume_above_measured_percent": 1.7, "vCPU_hours": 0.8, "longest_run": "Our DFT code, r²SCAN+rVV10 single point (12 atoms, 128 k-points, spin-polarised, light settings): 49 s on 4 vCPUs (Intel Xeon)"}, {"method": "r²SCAN-L", "program": "VASP 6.6.1", "notes": ["In our tests this functional took one or more elements, which it isn't run on, to energies that seem too low by over 0.1 eV per atom. A compound could do the same."], "values": {"formation energy": -0.453}, "minus_measured": {"formation energy": 0.103}, "volume_above_measured_percent": 5.0}, {"method": "SCAN", "program": "VASP 6.6.1", "values": {"formation energy": -0.625}, "minus_measured": {"formation energy": -0.069}, "volume_above_measured_percent": 0.8, "notes_on_the_results": {"notes": ["Its formation energy is from fcc Pt (space group Fm-3m, ferromagnetic in SCAN, unlike the real metal) and rhombohedral Sb (space group R-3m)."]}}, {"method": "r²SCAN+rVV10, corrected for spin–orbit coupling", "program": "our DFT code", "structure_from": "r²SCAN+rVV10", "spin_orbit_shift_from": {"formation energy": "r²SCAN+rVV10+SOC in our DFT code"}, "values": {"formation energy": -0.517}, "minus_measured": {"formation energy": 0.039}, "vCPU_hours": 3.0, "longest_run": "Our DFT code, r²SCAN+rVV10+SOC single point with band energies (12 atoms, 5×5×5 k-mesh, with a search for the band edges over many further k-points): 4.6 min on 16 vCPUs (Intel Xeon)"}, {"method": "r²SCAN, corrected for spin–orbit coupling", "program": "our DFT code", "structure_from": "r²SCAN", "spin_orbit_shift_from": {"formation energy": "r²SCAN+SOC in our DFT code"}, "values": {"formation energy": -0.516}, "minus_measured": {"formation energy": 0.04}, "vCPU_hours": 1.0, "longest_run": "Our DFT code, r²SCAN+SOC single point with density of states (12 atoms, 5×5×5 k-mesh, 10×10×10 k-mesh for the density of states): 1.9 min on 16 vCPUs (Intel Xeon)"}], "hybrid functionals": [{"method": "HSE06", "program": "our DFT code", "values": {"formation energy": -0.614}, "minus_measured": {"formation energy": -0.058}, "volume_above_measured_percent": 1.0, "vCPU_hours": 5.2, "longest_run": "Our DFT code, HSE06 single point with band energies (12 atoms, 54 k-points, bands at 7 k-points): 7.3 min on 16 vCPUs (Intel Xeon)", "notes_on_the_results": {"notes": ["Its formation energy is from fcc Pt (space group Fm-3m, ferromagnetic in the lowest state that our search found in HSE06, unlike the real metal; the moments lower it by about 40 meV per atom) and rhombohedral Sb (space group R-3m)."]}}, {"method": "HSE06", "program": "VASP 6.6.1", "values": {"formation energy": -0.613}, "minus_measured": {"formation energy": -0.057}, "volume_above_measured_percent": 0.6, "notes_on_the_results": {"notes": ["Its formation energy is from fcc Pt (space group Fm-3m, ferromagnetic in the lowest state that our search found in HSE06, unlike the real metal; the moments lower it by about 40 meV per atom) and rhombohedral Sb (space group R-3m)."]}}, {"method": "HSE06+D3", "program": "our DFT code", "values": {"formation energy": -0.646}, "minus_measured": {"formation energy": -0.09}, "volume_above_measured_percent": -3.3, "vCPU_hours": 5.1, "longest_run": "Our DFT code, HSE06 single point with band energies (12 atoms, 54 k-points, bands at 7 k-points): 4.4 min on 16 vCPUs (Intel Xeon)", "notes_on_the_results": {"notes": ["Its formation energy is from fcc Pt (space group Fm-3m, ferromagnetic in the lowest state that our search found in HSE06+D3, unlike the real metal; the moments lower it by about 40 meV per atom) and rhombohedral Sb (space group R-3m)."]}}, {"method": "HSEsol", "program": "our DFT code", "values": {"formation energy": -0.638}, "minus_measured": {"formation energy": -0.082}, "volume_above_measured_percent": -1.3, "vCPU_hours": 4.6, "longest_run": "Our DFT code, HSEsol single point with band energies (12 atoms, 54 k-points, bands at 7 k-points): 5.7 min on 16 vCPUs (Intel Xeon)", "notes_on_the_results": {"notes": ["Its formation energy is from fcc Pt (space group Fm-3m, ferromagnetic in the lowest state that our search found in HSEsol, unlike the real metal) and rhombohedral Sb (space group R-3m)."]}}, {"method": "PBE0", "program": "our DFT code", "values": {"formation energy": -0.635}, "minus_measured": {"formation energy": -0.079}, "volume_above_measured_percent": 0.9, "vCPU_hours": 6.1, "longest_run": "Our DFT code, PBE0 single point (12 atoms, 54 k-points, spin-polarised): 8.0 min on 16 vCPUs (Intel Xeon)", "notes_on_the_results": {"notes": ["Its formation energy is from fcc Pt (space group Fm-3m, ferromagnetic in the lowest state that our search found in PBE0, unlike the real metal) and rhombohedral Sb (space group R-3m)."]}}, {"method": "r²SCANh", "program": "our DFT code", "values": {"formation energy": -0.59}, "minus_measured": {"formation energy": -0.034}, "volume_above_measured_percent": 1.6, "vCPU_hours": 5.5, "longest_run": "Our DFT code, r²SCANh relaxation (12 atoms, 54 k-points, 5 steps): 5.1 min on 16 vCPUs (Intel Xeon)", "notes_on_the_results": {"notes": ["Its formation energy is from fcc Pt (space group Fm-3m, ferromagnetic in the lowest state that our search found in r²SCANh, unlike the real metal) and rhombohedral Sb (space group R-3m)."]}}, {"method": "HSE06, corrected for spin–orbit coupling", "program": "our DFT code", "structure_from": "HSE06", "spin_orbit_shift_from": {"formation energy": "r²SCAN+SOC in our DFT code"}, "values": {"formation energy": -0.601}, "minus_measured": {"formation energy": -0.045}, "vCPU_hours": 14, "longest_run": "Our DFT code, HSE06+SOC single point with band energies (12 atoms, 54 k-points, bands at 2 k-points): 11 min on 32 vCPUs (Intel Xeon)", "notes_on_the_results": {"notes": ["Its formation energy is from fcc Pt (space group Fm-3m, ferromagnetic in the lowest state that our search found in HSE06, unlike the real metal; the moments lower it by about 40 meV per atom) and rhombohedral Sb (space group R-3m)."]}}]}, "without_a_value": [{"methods": ["B3LYP in our DFT code"], "why": "It ran, and gave no value of this that we count. Its report says: Elemental Sb couldn't be calculated in B3LYP, so there is no formation energy."}]}